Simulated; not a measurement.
{"formula": "CoS2", "space_group": "Pa-3", "property": "Sommerfeld coefficient", "units": {"Sommerfeld coefficient": "mJ/(mol K²)"}, "notes": ["A measured coefficient includes the enhancement of the electrons' mass by phonons and by spin fluctuations.", "The measured volume is a single paper's, mostly at room temperature, and other papers' can differ from it by 1 or 2%.", "A value from a ground state's bands leaves out spin–orbit coupling.", "The starting structure is a measured one from the Crystallography Open Database, with 12 atoms in the primitive cell.", "The ground states with a U are in PBE+U (U = 3.32 eV on Co).", "Each ground state has the lowest of a few collinear magnetic orders, which needn't be the real crystal's.", "A method without structure_from relaxed the crystal itself. Its time sums all of its runs on this crystal, with any search of magnetic orders. A method with structure_from starts from that ground state, whose runs its time leaves out, and so does one with relaxed_again_from, which then relaxes the crystal by its own method. Runs on elements and free atoms, which many crystals share, are mostly left out too. Machines differ, so like runs' times can differ severalfold. K-points are counted before symmetry."], "notes_on_several_methods": [{"methods": ["AM05's bands alone, averaged over about 0.1 eV", "BLYP's bands alone, averaged over about 0.1 eV", "PBE's bands alone, averaged over about 0.1 eV", "PBEsol's bands alone, averaged over about 0.1 eV", "revPBE's bands alone, averaged over about 0.1 eV", "RPBE's bands alone, averaged over about 0.1 eV", "BEEF-vdW's bands alone, averaged over about 0.1 eV", "optB86b-vdW's bands alone, averaged over about 0.1 eV", "optB88-vdW's bands alone, averaged over about 0.1 eV", "PBE+D3's bands alone, averaged over about 0.1 eV", "rev-vdW-DF2's bands alone, averaged over about 0.1 eV", "revPBE+D3's bands alone, averaged over about 0.1 eV", "rVV10's bands alone, averaged over about 0.1 eV", "vdW-DF-cx's bands alone, averaged over about 0.1 eV", "vdW-DF2's bands alone, averaged over about 0.1 eV", "vdW-DF3-opt2's bands alone, averaged over about 0.1 eV", "LAK's bands alone, averaged over about 0.1 eV", "MS2's bands alone, averaged over about 0.1 eV", "OFR2's bands alone, averaged over about 0.1 eV", "revTPSS's bands alone, averaged over about 0.1 eV", "r²SCAN's bands alone, averaged over about 0.1 eV", "r²SCAN+D3's bands alone, averaged over about 0.1 eV", "r²SCAN+D4's bands alone, averaged over about 0.1 eV", "r²SCAN+rVV10's bands alone, averaged over about 0.1 eV", "r²SCAN-L's bands alone, averaged over about 0.1 eV"], "note": "The ground state's runs didn't search the filling of the open d or f shell, so a state of lower energy, perhaps with a gap, may have been missed."}], "measured": [{"quantity": "Sommerfeld coefficient", "value": 21, "conditions": "from the heat capacity, on a single crystal", "source": "Teruya et al., International Conference on Strongly Correlated Electron Systems, 2017"}], "calculated": {"the local density approximation": [{"method": "LDA's bands alone, averaged over about 0.1 eV", "program": "our DFT code", "values": {"Sommerfeld coefficient": 6.22}, "minus_measured": {"Sommerfeld coefficient": -14.78}, "volume_above_measured_percent": -10.4, "magnetic_order": "none", "vCPU_hours": 2.4, "longest_run": "Our DFT code, LDA relaxation (12 atoms, 250 k-points, spin-polarised, 6 steps): 97 s on 16 vCPUs (AMD EPYC)"}], "GGAs": [{"method": "AM05's bands alone, averaged over about 0.1 eV", "program": "VASP 6.6.1", "qualified_as": {"Sommerfeld coefficient": "in its own ferromagnetic order"}, "values": {"Sommerfeld coefficient": 6.26}, "minus_measured": {"Sommerfeld coefficient": -14.74}, "volume_above_measured_percent": -8.5, "magnetic_order": "ferromagnetic"}, {"method": "BLYP's bands alone, averaged over about 0.1 eV", "program": "our DFT code", "qualified_as": {"Sommerfeld coefficient": "in its own ferromagnetic order"}, "values": {"Sommerfeld coefficient": 2.45}, "minus_measured": {"Sommerfeld coefficient": -18.55}, "volume_above_measured_percent": 6.8, "magnetic_order": "ferromagnetic", "vCPU_hours": 2.1, "longest_run": "Our DFT code, BLYP relaxation (24 atoms, 100 k-points, spin-polarised, 6 steps): 2.1 min on 16 vCPUs (AMD EPYC)"}, {"method": "PBE's bands alone, averaged over about 0.1 eV", "program": "VASP 6.6.1", "qualified_as": {"Sommerfeld coefficient": "in its own ferromagnetic order"}, "values": {"Sommerfeld coefficient": 2.51}, "minus_measured": {"Sommerfeld coefficient": -18.49}, "volume_above_measured_percent": -1.6, "magnetic_order": "ferromagnetic"}, {"method": "PBE's bands alone, averaged over about 0.1 eV", "program": "our DFT code", "qualified_as": {"Sommerfeld coefficient": "in its own ferromagnetic order"}, "values": {"Sommerfeld coefficient": 2.42}, "minus_measured": {"Sommerfeld coefficient": -18.58}, "volume_above_measured_percent": -1.7, "magnetic_order": "ferromagnetic", "vCPU_hours": 2.6, "longest_run": "Our DFT code, PBE relaxation (24 atoms, 144 k-points, spin-polarised, 6 steps): 3.3 min on 16 vCPUs (AMD EPYC)"}, {"method": "PBEsol's bands alone, averaged over about 0.1 eV", "program": "our DFT code", "qualified_as": {"Sommerfeld coefficient": "in its own ferromagnetic order"}, "values": {"Sommerfeld coefficient": 3.51}, "minus_measured": {"Sommerfeld coefficient": -17.49}, "volume_above_measured_percent": -7.4, "magnetic_order": "ferromagnetic", "vCPU_hours": 5.7, "longest_run": "Our DFT code, PBEsol relaxation (24 atoms, 432 k-points, spin-polarised, 6 steps): 4.2 min on 16 vCPUs (AMD EPYC)"}, {"method": "PBEsol's bands alone, averaged over about 0.1 eV", "program": "VASP 6.6.1", "qualified_as": {"Sommerfeld coefficient": "in its own ferromagnetic order"}, "values": {"Sommerfeld coefficient": 3.21}, "minus_measured": {"Sommerfeld coefficient": -17.79}, "volume_above_measured_percent": -7.2, "magnetic_order": "ferromagnetic"}, {"method": "revPBE's bands alone, averaged over about 0.1 eV", "program": "our DFT code", "qualified_as": {"Sommerfeld coefficient": "in its own ferromagnetic order"}, "values": {"Sommerfeld coefficient": 2.38}, "minus_measured": {"Sommerfeld coefficient": -18.62}, "volume_above_measured_percent": 0.6, "magnetic_order": "ferromagnetic", "vCPU_hours": 2.3, "longest_run": "Our DFT code, revPBE relaxation (24 atoms, 144 k-points, spin-polarised, 6 steps): 1.9 min on 16 vCPUs (AMD EPYC)"}, {"method": "RPBE's bands alone, averaged over about 0.1 eV", "program": "our DFT code", "qualified_as": {"Sommerfeld coefficient": "in its own ferromagnetic order"}, "values": {"Sommerfeld coefficient": 2.39}, "minus_measured": {"Sommerfeld coefficient": -18.61}, "volume_above_measured_percent": 1.5, "magnetic_order": "ferromagnetic", "vCPU_hours": 1.5, "longest_run": "Our DFT code, RPBE relaxation (12 atoms, 250 k-points, spin-polarised, 8 steps): 62 s on 16 vCPUs (Intel Xeon)"}], "GGAs with dispersion forces": [{"method": "BEEF-vdW's bands alone, averaged over about 0.1 eV", "program": "VASP 6.6.1", "qualified_as": {"Sommerfeld coefficient": "in its own ferromagnetic order"}, "values": {"Sommerfeld coefficient": 2.48}, "minus_measured": {"Sommerfeld coefficient": -18.52}, "volume_above_measured_percent": 1.3, "magnetic_order": "ferromagnetic"}, {"method": "optB86b-vdW's bands alone, averaged over about 0.1 eV", "program": "VASP 6.6.1", "qualified_as": {"Sommerfeld coefficient": "in its own ferromagnetic order"}, "values": {"Sommerfeld coefficient": 2.77}, "minus_measured": {"Sommerfeld coefficient": -18.23}, "volume_above_measured_percent": -3.3, "magnetic_order": "ferromagnetic"}, {"method": "optB88-vdW's bands alone, averaged over about 0.1 eV", "program": "VASP 6.6.1", "qualified_as": {"Sommerfeld coefficient": "in its own ferromagnetic order"}, "values": {"Sommerfeld coefficient": 2.52}, "minus_measured": {"Sommerfeld coefficient": -18.48}, "volume_above_measured_percent": -0.2, "magnetic_order": "ferromagnetic"}, {"method": "PBE+D3's bands alone, averaged over about 0.1 eV", "program": "our DFT code", "qualified_as": {"Sommerfeld coefficient": "in its own ferromagnetic order"}, "values": {"Sommerfeld coefficient": 2.58}, "minus_measured": {"Sommerfeld coefficient": -18.42}, "volume_above_measured_percent": -5.5, "magnetic_order": "ferromagnetic", "vCPU_hours": 2.5, "longest_run": "Our DFT code, PBE+D3 single point (24 atoms, 432 k-points, spin-polarised): 1.9 min on 16 vCPUs (Intel Xeon)"}, {"method": "rev-vdW-DF2's bands alone, averaged over about 0.1 eV", "program": "VASP 6.6.1", "qualified_as": {"Sommerfeld coefficient": "in its own ferromagnetic order"}, "values": {"Sommerfeld coefficient": 2.81}, "minus_measured": {"Sommerfeld coefficient": -18.19}, "volume_above_measured_percent": -3.1, "magnetic_order": "ferromagnetic"}, {"method": "revPBE+D3's bands alone, averaged over about 0.1 eV", "program": "our DFT code", "qualified_as": {"Sommerfeld coefficient": "in its own ferromagnetic order"}, "values": {"Sommerfeld coefficient": 2.54}, "minus_measured": {"Sommerfeld coefficient": -18.46}, "volume_above_measured_percent": -7.1, "magnetic_order": "ferromagnetic", "vCPU_hours": 3.6, "longest_run": "Our DFT code, revPBE+D3 relaxation (24 atoms, 144 k-points, spin-polarised, 9 steps): 4.3 min on 16 vCPUs (AMD EPYC)"}, {"method": "rVV10's bands alone, averaged over about 0.1 eV", "program": "VASP 6.6.1", "qualified_as": {"Sommerfeld coefficient": "in its own ferromagnetic order"}, "values": {"Sommerfeld coefficient": 2.46}, "minus_measured": {"Sommerfeld coefficient": -18.54}, "volume_above_measured_percent": 2.5, "magnetic_order": "ferromagnetic"}, {"method": "vdW-DF-cx's bands alone, averaged over about 0.1 eV", "program": "VASP 6.6.1", "qualified_as": {"Sommerfeld coefficient": "in its own ferromagnetic order"}, "values": {"Sommerfeld coefficient": 2.94}, "minus_measured": {"Sommerfeld coefficient": -18.06}, "volume_above_measured_percent": -5.5, "magnetic_order": "ferromagnetic"}, {"method": "vdW-DF2's bands alone, averaged over about 0.1 eV", "program": "VASP 6.6.1", "qualified_as": {"Sommerfeld coefficient": "in its own ferromagnetic order"}, "values": {"Sommerfeld coefficient": 2.71}, "minus_measured": {"Sommerfeld coefficient": -18.29}, "volume_above_measured_percent": 11.8, "magnetic_order": "ferromagnetic"}, {"method": "vdW-DF3-opt2's bands alone, averaged over about 0.1 eV", "program": "VASP 6.6.1", "qualified_as": {"Sommerfeld coefficient": "in its own ferromagnetic order"}, "values": {"Sommerfeld coefficient": 2.88}, "minus_measured": {"Sommerfeld coefficient": -18.12}, "volume_above_measured_percent": -3.8, "magnetic_order": "ferromagnetic"}], "meta-GGAs": [{"method": "MS2's bands alone, averaged over about 0.1 eV", "program": "VASP 6.6.1", "qualified_as": {"Sommerfeld coefficient": "in its own ferromagnetic order"}, "values": {"Sommerfeld coefficient": 2.29}, "minus_measured": {"Sommerfeld coefficient": -18.71}, "volume_above_measured_percent": -0.2, "magnetic_order": "ferromagnetic"}, {"method": "OFR2's bands alone, averaged over about 0.1 eV", "program": "VASP 6.6.1", "qualified_as": {"Sommerfeld coefficient": "in its own ferromagnetic order"}, "values": {"Sommerfeld coefficient": 2.4}, "minus_measured": {"Sommerfeld coefficient": -18.6}, "volume_above_measured_percent": -3.1, "magnetic_order": "ferromagnetic"}, {"method": "revTPSS's bands alone, averaged over about 0.1 eV", "program": "VASP 6.6.1", "qualified_as": {"Sommerfeld coefficient": "in its own ferromagnetic order"}, "values": {"Sommerfeld coefficient": 2.46}, "minus_measured": {"Sommerfeld coefficient": -18.54}, "volume_above_measured_percent": -3.4, "magnetic_order": "ferromagnetic"}, {"method": "r²SCAN's bands alone, averaged over about 0.1 eV", "program": "our DFT code", "qualified_as": {"Sommerfeld coefficient": "in its own ferromagnetic order"}, "values": {"Sommerfeld coefficient": 2.26}, "minus_measured": {"Sommerfeld coefficient": -18.74}, "volume_above_measured_percent": -0.6, "magnetic_order": "ferromagnetic", "vCPU_hours": 5.2, "longest_run": "Our DFT code, r²SCAN relaxation (24 atoms, 144 k-points, spin-polarised, 7 steps): 6.7 min on 16 vCPUs (AMD EPYC)"}, {"method": "r²SCAN's bands alone, averaged over about 0.1 eV", "program": "VASP 6.6.1", "qualified_as": {"Sommerfeld coefficient": "in its own ferromagnetic order"}, "values": {"Sommerfeld coefficient": 2.29}, "minus_measured": {"Sommerfeld coefficient": -18.71}, "volume_above_measured_percent": -0.6, "magnetic_order": "ferromagnetic"}, {"method": "r²SCAN's bands alone, averaged over about 0.1 eV", "program": "ABINIT 10.8.3", "qualified_as": {"Sommerfeld coefficient": "in its own ferromagnetic order"}, "values": {"Sommerfeld coefficient": 2.29}, "minus_measured": {"Sommerfeld coefficient": -18.71}, "volume_above_measured_percent": -0.3, "magnetic_order": "ferromagnetic"}, {"method": "r²SCAN+D3's bands alone, averaged over about 0.1 eV", "program": "our DFT code", "qualified_as": {"Sommerfeld coefficient": "in its own ferromagnetic order"}, "values": {"Sommerfeld coefficient": 2.24}, "minus_measured": {"Sommerfeld coefficient": -18.76}, "volume_above_measured_percent": -2.4, "magnetic_order": "ferromagnetic", "vCPU_hours": 4.5, "longest_run": "Our DFT code, r²SCAN+D3 relaxation (24 atoms, 144 k-points, spin-polarised, 7 steps): 7.8 min on 16 vCPUs (Intel Xeon)"}, {"method": "r²SCAN+D4's bands alone, averaged over about 0.1 eV", "program": "our DFT code", "qualified_as": {"Sommerfeld coefficient": "in its own ferromagnetic order"}, "values": {"Sommerfeld coefficient": 2.25}, "minus_measured": {"Sommerfeld coefficient": -18.75}, "volume_above_measured_percent": -1.8, "magnetic_order": "ferromagnetic", "vCPU_hours": 3.4, "longest_run": "Our DFT code, r²SCAN+D4 relaxation (24 atoms, 144 k-points, spin-polarised, 7 steps): 3.4 min on 16 vCPUs (AMD EPYC)"}, {"method": "r²SCAN+rVV10's bands alone, averaged over about 0.1 eV", "program": "our DFT code", "qualified_as": {"Sommerfeld coefficient": "in its own ferromagnetic order"}, "values": {"Sommerfeld coefficient": 2.24}, "minus_measured": {"Sommerfeld coefficient": -18.76}, "volume_above_measured_percent": -1.8, "magnetic_order": "ferromagnetic", "vCPU_hours": 3.2, "longest_run": "Our DFT code, r²SCAN+rVV10 relaxation (24 atoms, 144 k-points, spin-polarised, 7 steps): 2.9 min on 16 vCPUs (AMD EPYC)"}, {"method": "r²SCAN-L's bands alone, averaged over about 0.1 eV", "program": "VASP 6.6.1", "qualified_as": {"Sommerfeld coefficient": "in its own ferromagnetic order"}, "values": {"Sommerfeld coefficient": 2.44}, "minus_measured": {"Sommerfeld coefficient": -18.56}, "volume_above_measured_percent": 0.3, "magnetic_order": "ferromagnetic"}], "functionals with a Hubbard U": [{"method": "PBE+U's bands alone, averaged over about 0.1 eV", "program": "our DFT code", "qualified_as": {"Sommerfeld coefficient": "in its own ferromagnetic order"}, "values": {"Sommerfeld coefficient": 2.12}, "minus_measured": {"Sommerfeld coefficient": -18.88}, "volume_above_measured_percent": 4.4, "magnetic_order": "ferromagnetic", "vCPU_hours": 6.3, "longest_run": "Our DFT code, PBE+U relaxation (24 atoms, 144 k-points, spin-polarised, 20 steps): 7.2 min on 16 vCPUs (AMD EPYC)"}], "hybrid functionals": [{"method": "B3LYP's bands alone, averaged over about 0.1 eV", "program": "our DFT code", "qualified_as": {"Sommerfeld coefficient": "since those have a gap"}, "values": {"Sommerfeld coefficient": 0.0}, "minus_measured": {"Sommerfeld coefficient": -21.0}, "volume_above_measured_percent": 14.1, "magnetic_order": "ferromagnetic", "vCPU_hours": 31, "longest_run": "Our DFT code, B3LYP single point (12 atoms, 5×5×5 k-mesh, spin-polarised): 33 min on 16 vCPUs (Intel Xeon)", "notes_on_the_results": {"notes": ["Its relaxed structure has space group Pbca."]}}, {"method": "HSE06's bands alone, averaged over about 0.1 eV", "program": "our DFT code", "qualified_as": {"Sommerfeld coefficient": "since those have a gap"}, "values": {"Sommerfeld coefficient": 0.0}, "minus_measured": {"Sommerfeld coefficient": -21.0}, "volume_above_measured_percent": 4.6, "magnetic_order": "ferromagnetic", "vCPU_hours": 43, "longest_run": "Our DFT code, HSE06 relaxation (12 atoms, 5×5×5 k-mesh, spin-polarised, 9 steps): 44 min on 16 vCPUs (AMD EPYC)", "notes_on_the_results": {"notes": ["Its relaxed structure has space group Pbca."]}}, {"method": "PBE0's bands alone, averaged over about 0.1 eV", "program": "our DFT code", "qualified_as": {"Sommerfeld coefficient": "since those have a gap"}, "values": {"Sommerfeld coefficient": 0.0}, "minus_measured": {"Sommerfeld coefficient": -21.0}, "volume_above_measured_percent": 4.7, "magnetic_order": "ferromagnetic", "vCPU_hours": 18, "longest_run": "Our DFT code, PBE0 single point (12 atoms, 5×5×5 k-mesh, spin-polarised): 10 min on 16 vCPUs (AMD EPYC)", "notes_on_the_results": {"notes": ["Its relaxed structure has space group Pbca."]}}]}, "without_a_value": [{"methods": ["r²SCAN0 in our DFT code"], "why": "It gave no result. The electrons lost their state as the crystal relaxed in r²SCAN0."}, {"methods": ["SCAN in VASP"], "why": "Our set-up doesn't run it."}]}